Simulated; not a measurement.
{"formula": "CdSb", "space_group": "Pbca", "property": "permittivity and refractive index", "units": {}, "notes": ["An index that is measured with visible or near-infrared light lies above its long-wavelength limit, and the more so the nearer the light is to the gap.", "The starting structure is a measured one from the Crystallography Open Database, with 16 atoms in the primitive cell.", "A method without structure_from relaxed the crystal itself. Its time sums all of its runs on this crystal, with any search of magnetic orders. A method with structure_from starts from that ground state, whose runs its time leaves out, and so does one with relaxed_again_from, which then relaxes the crystal by its own method. Runs on elements and free atoms, which many crystals share, are mostly left out too. Machines differ, so like runs' times can differ severalfold. K-points are counted before symmetry."], "measured": [{"quantity": "refractive index along a", "value": 4.7, "conditions": "for light polarised along a, at 3–15 μm, by interference fringes in transmission, on a single crystal", "source": "Carlson, thesis, 1967", "remark": "In this crystal's measurements, a, b and c should be those of about 6.47, 8.25 and 8.53 Å. They haven't been renamed to suit the calculated cell, which may name its axes otherwise, as may the papers."}], "calculated": {"meta-GGAs": [{"method": "r²SCAN+D3, of the electrons alone, at long wavelengths", "program": "dft", "structure_from": "r²SCAN+D3", "calculation": "the dielectric response", "caution": "Some of these results are doubtful; see the notes after them.", "values": {"refractive index along a": 4.63}, "minus_measured": {"refractive index along a": -0.07}, "vCPU_hours": 6.7, "longest_run": "r²SCAN+D3 DFPT Γ-point phonons, permittivity and Born charges with their ground state (16 atoms, 96 k-points, 1,680-point k-mesh for the field's response in a reduced basis): 13 min on 32 vCPUs (AMD EPYC)", "notes_on_the_results": {"notes": ["The k-mesh may be coarse for the vibrations. It wasn't refined further, since a small error in their forces would change the static permittivity by under 4%.", "In r²SCAN+D3, whose gaps are usually too narrow, the least direct gap is only 0.60 eV, so the index and the figures that follow from it may be too large."]}}, {"method": "r²SCAN, of the electrons alone, at long wavelengths", "program": "dft", "structure_from": "r²SCAN+rVV10", "calculation": "the dielectric response", "caution": "Some of these results are doubtful; see the notes after them.", "values": {"refractive index along a": 4.63}, "minus_measured": {"refractive index along a": -0.07}, "vCPU_hours": 5.1, "longest_run": "r²SCAN+rVV10 finite-difference Γ-point phonons with their ground state (16 atoms, 96 k-points): 6.8 min on 16 vCPUs (Intel Xeon)", "notes_on_the_results": {"notes": ["In r²SCAN, whose gaps are usually too narrow, the least direct gap is only 0.59 eV, so the index and the figures that follow from it may be too large."]}}, {"method": "r²SCAN, of the electrons alone, at long wavelengths", "program": "dft", "structure_from": "r²SCAN", "calculation": "the dielectric response", "caution": "Some of these results are doubtful; see the notes after them.", "values": {"refractive index along a": 4.65}, "minus_measured": {"refractive index along a": -0.05}, "vCPU_hours": 8.6, "longest_run": "r²SCAN DFPT Γ-point phonons, permittivity and Born charges with their ground state (16 atoms, 96 k-points, 2,016-point k-mesh for the field's response in a reduced basis): 16 min on 32 vCPUs (AMD EPYC)", "notes_on_the_results": {"notes": ["The k-mesh may be coarse for the vibrations. It wasn't refined further, since a small error in their forces would change the static permittivity by under 4%.", "In r²SCAN, whose gaps are usually too narrow, the least direct gap is only 0.56 eV, so the index and the figures that follow from it may be too large."]}}, {"method": "r²SCAN, of the electrons alone, at long wavelengths", "program": "dft", "structure_from": "r²SCAN+D4", "calculation": "the dielectric response", "caution": "Some of these results are doubtful; see the notes after them.", "values": {"refractive index along a": 4.63}, "minus_measured": {"refractive index along a": -0.07}, "vCPU_hours": 5.2, "longest_run": "r²SCAN DFPT permittivity and Born charges with their ground state (16 atoms, 96 k-points, 2,016-point k-mesh for the field's response in a reduced basis): 8.2 min on 32 vCPUs (AMD EPYC)", "notes_on_the_results": {"notes": ["In r²SCAN, whose gaps are usually too narrow, the least direct gap is only 0.59 eV, so the index and the figures that follow from it may be too large."]}}], "hybrid functionals": [{"method": "r²SCAN+rVV10 with independent particles and HSE06's gap, at long wavelengths", "program": "dft", "structure_from": "r²SCAN+rVV10", "calculation": "an absorption spectrum", "qualified_as": {"refractive index": "a mean over directions"}, "values": {"refractive index": 4.33}, "vCPU_hours": 4.3, "longest_run": "r²SCAN+rVV10 single point with independent-particle optics (16 atoms, 72 k-points, 82 empty bands): 40 min on 4 vCPUs (AMD EPYC)"}]}, "without_a_value": [{"methods": ["the dielectric response, on PBE"], "why": "Our set-up doesn't run it: A permittivity needs an insulator, and this crystal has no gap, or almost none. That goes by its ground state in PBE, and not by the real crystal."}, {"methods": ["the dielectric response, on PBE+D3"], "why": "Our set-up doesn't run it: A permittivity needs an insulator, and this crystal has no gap, or almost none. That goes by its ground state in PBE+D3, and not by the real crystal."}, {"methods": ["a repeat of the dielectric response, on r²SCAN+rVV10"], "why": "It ran, and gave no value of this that we count."}, {"methods": ["the dielectric response, on HSE06", "the dielectric response, on HSE06+D3", "the dielectric response, on HSEsol", "the dielectric response, on PBE0", "the dielectric response, on B3LYP", "the dielectric response, on r²SCANh", "the dielectric response, on r²SCAN0"], "why": "It ran, and gave no value of this that we count. Its report says: This tool's values are printed only as calculated, and are too unsure to count as results. The response to a field didn't converge with the k-points of our usual mesh, and no finer one was run."}, {"methods": ["the dielectric response, on LDA"], "why": "Our set-up doesn't run it: A permittivity needs an insulator, and this crystal has no gap, or almost none. That goes by its ground state in LDA, and not by the real crystal."}, {"methods": ["the dielectric response, on PBEsol"], "why": "Our set-up doesn't run it: A permittivity needs an insulator, and this crystal has no gap, or almost none. That goes by its ground state in PBEsol, and not by the real crystal."}, {"methods": ["the dielectric response, on RPBE"], "why": "Our set-up doesn't run it: A permittivity needs an insulator, and this crystal has no gap, or almost none. That goes by its ground state in RPBE, and not by the real crystal."}, {"methods": ["the dielectric response, on revPBE"], "why": "Our set-up doesn't run it: A permittivity needs an insulator, and this crystal has no gap, or almost none. That goes by its ground state in revPBE, and not by the real crystal."}, {"methods": ["the dielectric response, on BLYP"], "why": "Our set-up doesn't run it: A permittivity needs an insulator, and this crystal has no gap, or almost none. That goes by its ground state in BLYP, and not by the real crystal."}, {"methods": ["the dielectric response, on revPBE+D3"], "why": "It ran, and gave no value of this that we count. Its report says: This tool's values are printed only as calculated, and are too unsure to count as results. In revPBE+D3 the gap is only 0.09 eV, which is under the limit that we set for relying on the response to a field."}]}